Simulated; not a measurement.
{"formula": "Dy", "space_group": "P6_3/mmc", "property": "heat capacity and entropy", "units": {"heat capacity": "J/(K·mol of atoms)", "standard entropy": "J/(K·mol of atoms)"}, "notes": ["A measured heat capacity is at constant pressure, and so tends to lie above one at constant volume. It also includes any share of the spins and of the conduction electrons.", "A measured entropy includes any share of the spins and of the conduction electrons, and what expansion adds, which a value at a fixed volume leaves out.", "The starting structure is a measured one from the Crystallography Open Database, with 2 atoms in the primitive cell.", "Our PAW files hold the 4f electrons of Dy in the core, as those of a trivalent ion, so its 4f moments and levels are left out unless a method treats that shell by name.", "A method without structure_from relaxed the crystal itself. Its time sums all of its runs on this crystal, with any search of magnetic orders. A method with structure_from starts from that ground state, whose runs its time leaves out, and so does one with relaxed_again_from, which then relaxes the crystal by its own method. Runs on elements and free atoms, which many crystals share, are mostly left out too. Machines differ, so like runs' times can differ severalfold. K-points are counted before symmetry."], "measured": [{"quantity": "heat capacity", "value": 27.7, "conditions": "at 298 K", "source": "quoted by the CRC Handbook of Chemistry and Physics, 2000"}, {"quantity": "standard entropy", "value": 75.6, "conditions": "at 298 K", "source": "quoted by the CRC Handbook of Chemistry and Physics, 2000"}], "calculated": {"learned potentials": [{"method": "PET-OMat, quasi-harmonic to first order, at constant pressure, on a structure that the potential relaxed and DFT didn't, at 300 K", "program": "the learned potential PET-OMat", "relaxed_again_from": "r²SCAN", "calculation": "quasi-harmonic phonons in a learned potential", "values": {"heat capacity": 24.7}, "minus_measured": {"heat capacity": -3.0}, "vCPU_hours": 0.04, "longest_run": "The learned potential PET-OMat, relaxation, and quasi-harmonic phonons in supercells (2-atom unit cell): 26 s on 4 vCPUs (AMD EPYC)"}], "GGAs": [], "meta-GGAs": []}, "without_a_value": [{"methods": ["quasi-harmonic phonons in a learned potential (potential: PET-MAD), on r²SCAN"]}, {"methods": ["quasi-harmonic phonons in a learned potential (potential: PET-OMAD), on r²SCAN"]}]}